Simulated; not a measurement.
{"formula": "RuO2", "space_group": "P4_2/mnm", "property": "formation and cohesive energy", "units": {"formation energy": "eV per atom", "cohesive energy": "eV per atom"}, "notes": ["A measured enthalpy of formation is usually for about 298 K, and from the elements in their standard states. It includes zero-point motion and the heat that the compound and its elements take up from 0 K, which a calculated formation energy leaves out.", "The measured volume is a single paper's, mostly at room temperature, and other papers' can differ from it by 1 or 2%.", "The starting structure is a measured one from the Crystallography Open Database, with 6 atoms in the primitive cell.", "Each ground state has the lowest of a few collinear magnetic orders, which needn't be the real crystal's.", "A method without structure_from relaxed the crystal itself. Its time sums all of its runs on this crystal, with any search of magnetic orders. A method with structure_from starts from that ground state, whose runs its time leaves out, and so does one with relaxed_again_from, which then relaxes the crystal by its own method. Runs on elements and free atoms, which many crystals share, are mostly left out too. Machines differ, so like runs' times can differ severalfold. K-points are counted before symmetry."], "notes_on_several_methods": [{"methods": ["MACE-MPA-0 (a learned potential that was trained on PBE), at its own relaxed structure and not DFT's", "PET-OMat (a learned potential that was trained on PBE), at its own relaxed structure and not DFT's", "PET-OMATPES (a learned potential that was trained on r²SCAN), at its own relaxed structure and not DFT's", "BEEF-vdW, with its ensemble's spread", "LAK", "r²SCAN", "r²SCAN+D3", "r²SCAN+D4", "r²SCAN+rVV10", "SCAN", "RPA"], "note": "The ground state's runs didn't search the filling of the open d or f shell, so a state of lower energy, perhaps with a gap, may have been missed."}], "measured": [{"quantity": "enthalpy of formation", "value": -1.083, "conditions": "at 298 K, from Gibbs energies and heat capacities, taken here to be of the form with space group P4_2/mnm", "source": "Jacob et al., Journal of the American Ceramic Society, 2000"}, {"quantity": "cohesive energy", "value": 5.03, "conditions": "as an enthalpy, which we made from the first enthalpy of formation above and the elements' measured enthalpies of atomisation at 298 K", "source": "for the elements, Li, A Compendium of Geochemistry, 2000, Table I-2, mostly from the NBS tables of 1982; Cox et al., CODATA Key Values for Thermodynamics, 1989", "remark": "Vibrations, and the free atoms' spin–orbit coupling, usually put such a value below the cohesive energy that is calculated without them, most of all with light or with heavy elements."}], "calculated": {"learned potentials": [{"method": "MACE-MPA-0 (a learned potential that was trained on PBE), at its own relaxed structure and not DFT's", "program": "UPET 0.3.1; MACE 0.3.16; ASE 3.30", "values": {"formation energy": -0.933}, "minus_measured": {"formation energy": 0.15}, "vCPU_hours": 0.24, "longest_run": "The learned potentials MACE-MPA-0, PET-MAD, PET-OMat and PET-OMATPES, relaxation in each (8 atoms): 48 s on 4 vCPUs (AMD EPYC)", "time_is_shared_with": ["PET-OMATPES", "PET-OMat"]}, {"method": "PET-OMat (a learned potential that was trained on PBE), at its own relaxed structure and not DFT's", "program": "UPET 0.3.1; MACE 0.3.16; ASE 3.30", "values": {"formation energy": -1.046}, "minus_measured": {"formation energy": 0.037}, "vCPU_hours": 0.24, "longest_run": "The learned potentials MACE-MPA-0, PET-MAD, PET-OMat and PET-OMATPES, relaxation in each (8 atoms): 48 s on 4 vCPUs (AMD EPYC)", "time_is_shared_with": ["PET-OMATPES", "MACE-MPA-0"]}, {"method": "PET-OMATPES (a learned potential that was trained on r²SCAN), at its own relaxed structure and not DFT's", "program": "UPET 0.3.1; MACE 0.3.16; ASE 3.30", "values": {"formation energy": -1.167}, "minus_measured": {"formation energy": -0.084}, "vCPU_hours": 0.24, "longest_run": "The learned potentials MACE-MPA-0, PET-MAD, PET-OMat and PET-OMATPES, relaxation in each (8 atoms): 48 s on 4 vCPUs (AMD EPYC)", "time_is_shared_with": ["PET-OMat", "MACE-MPA-0"]}], "the local density approximation": [{"method": "LDA", "program": "our DFT code", "notes": ["Its PAW files were made for PBE, and in tests two programs' LDA formation energies typically differed by 0.01 eV per atom, and by 0.02 in oxides."], "values": {"formation energy": -1.387}, "minus_measured": {"formation energy": -0.304}, "volume_above_measured_percent": -4.0, "magnetic_order": "none", "vCPU_hours": 0.14, "longest_run": "Our DFT code, LDA single point (12 atoms, 150 k-points, spin-polarised, light settings): 27 s on 4 vCPUs (Intel Xeon)"}], "GGAs": [{"method": "BLYP", "program": "our DFT code", "values": {"formation energy": -1.147}, "minus_measured": {"formation energy": -0.064}, "volume_above_measured_percent": 5.4, "magnetic_order": "none", "vCPU_hours": 0.16, "longest_run": "Our DFT code, BLYP single point (12 atoms, 160 k-points, spin-polarised, light settings): 24 s on 4 vCPUs (Intel Xeon)"}, {"method": "PBE", "program": "VASP 6.6.1", "values": {"formation energy": -1.025}, "minus_measured": {"formation energy": 0.058}, "volume_above_measured_percent": 1.9, "magnetic_order": "none"}, {"method": "PBE", "program": "our DFT code", "values": {"formation energy": -1.022}, "minus_measured": {"formation energy": 0.061}, "volume_above_measured_percent": 1.8, "magnetic_order": "none", "vCPU_hours": 0.17, "longest_run": "Our DFT code, PBE single point (12 atoms, 160 k-points, spin-polarised, light settings): 30 s on 4 vCPUs (Intel Xeon)"}, {"method": "PBEsol", "program": "our DFT code", "values": {"formation energy": -1.108}, "minus_measured": {"formation energy": -0.025}, "volume_above_measured_percent": -1.7, "magnetic_order": "none", "vCPU_hours": 0.15, "longest_run": "Our DFT code, PBEsol relaxation (6 atoms, 1,408 k-points, 4 steps): 20 s on 4 vCPUs (Intel Xeon)"}, {"method": "PBEsol", "program": "VASP 6.6.1", "values": {"formation energy": -1.117}, "minus_measured": {"formation energy": -0.034}, "volume_above_measured_percent": -1.5, "magnetic_order": "none"}, {"method": "revPBE", "program": "our DFT code", "values": {"formation energy": -0.859}, "minus_measured": {"formation energy": 0.224}, "volume_above_measured_percent": 3.4, "magnetic_order": "none", "vCPU_hours": 0.18, "longest_run": "Our DFT code, revPBE single point (12 atoms, 150 k-points, spin-polarised, light settings): 38 s on 4 vCPUs (Intel Xeon)"}, {"method": "RPBE", "program": "our DFT code", "values": {"formation energy": -0.847}, "minus_measured": {"formation energy": 0.236}, "volume_above_measured_percent": 4.0, "magnetic_order": "none", "vCPU_hours": 0.16, "longest_run": "Our DFT code, RPBE single point (12 atoms, 150 k-points, spin-polarised, light settings): 44 s on 4 vCPUs (Intel Xeon)"}], "GGAs with dispersion forces": [{"method": "BEEF-vdW", "program": "VASP 6.6.1", "values": {"formation energy": -0.994}, "minus_measured": {"formation energy": 0.089}, "volume_above_measured_percent": 3.4, "magnetic_order": "none"}, {"method": "optB86b-vdW", "program": "VASP 6.6.1", "values": {"formation energy": -1.192}, "minus_measured": {"formation energy": -0.109}, "volume_above_measured_percent": 0.2, "magnetic_order": "none"}, {"method": "optB88-vdW", "program": "VASP 6.6.1", "values": {"formation energy": -1.273}, "minus_measured": {"formation energy": -0.19}, "volume_above_measured_percent": 1.5, "magnetic_order": "none"}, {"method": "PBE+D3", "program": "our DFT code", "values": {"formation energy": -1.031}, "minus_measured": {"formation energy": 0.052}, "volume_above_measured_percent": 0.4, "magnetic_order": "none", "vCPU_hours": 0.17, "longest_run": "Our DFT code, PBE+D3 single point (12 atoms, 150 k-points, spin-polarised, light settings): 35 s on 4 vCPUs (Intel Xeon)"}, {"method": "rev-vdW-DF2", "program": "VASP 6.6.1", "values": {"formation energy": -1.181}, "minus_measured": {"formation energy": -0.098}, "volume_above_measured_percent": 0.4, "magnetic_order": "none"}, {"method": "revPBE+D3", "program": "our DFT code", "values": {"formation energy": -0.886}, "minus_measured": {"formation energy": 0.197}, "volume_above_measured_percent": 0.6, "magnetic_order": "none", "vCPU_hours": 0.19, "longest_run": "Our DFT code, revPBE+D3 single point (12 atoms, 150 k-points, spin-polarised, light settings): 33 s on 4 vCPUs (Intel Xeon)"}, {"method": "rVV10", "program": "VASP 6.6.1", "values": {"formation energy": -1.247}, "minus_measured": {"formation energy": -0.164}, "volume_above_measured_percent": 4.0, "magnetic_order": "none"}, {"method": "vdW-DF-cx", "program": "VASP 6.6.1", "values": {"formation energy": -1.13}, "minus_measured": {"formation energy": -0.047}, "volume_above_measured_percent": -0.8, "magnetic_order": "none"}, {"method": "vdW-DF2", "program": "VASP 6.6.1", "values": {"formation energy": -1.358}, "minus_measured": {"formation energy": -0.275}, "volume_above_measured_percent": 8.3, "magnetic_order": "none"}, {"method": "vdW-DF3-opt2", "program": "VASP 6.6.1", "values": {"formation energy": -1.221}, "minus_measured": {"formation energy": -0.138}, "volume_above_measured_percent": 0.0, "magnetic_order": "none"}, {"method": "BEEF-vdW, with its ensemble's spread", "program": "VASP 6.6.1", "relaxed_again_from": "r²SCAN", "uncertainty_of_the_calculation": {"formation energy": 0.28}, "values": {"formation energy": -0.994}, "minus_measured": {"formation energy": 0.089}}], "meta-GGAs": [{"method": "LAK", "program": "VASP 6.6.1", "values": {"formation energy": -1.358}, "minus_measured": {"formation energy": -0.275}, "volume_above_measured_percent": 4.4, "magnetic_order": "antiferromagnetic"}, {"method": "MS2", "program": "VASP 6.6.1", "values": {"formation energy": -1.156}, "minus_measured": {"formation energy": -0.073}, "volume_above_measured_percent": -0.5, "magnetic_order": "none"}, {"method": "revTPSS", "program": "VASP 6.6.1", "notes": ["In our tests this functional took one or more elements, which it isn't run on, to energies that seem too low by over 0.1 eV per atom. A compound could do the same."], "values": {"formation energy": -0.976}, "minus_measured": {"formation energy": 0.107}, "volume_above_measured_percent": 0.3, "magnetic_order": "none"}, {"method": "r²SCAN", "program": "our DFT code", "values": {"formation energy": -1.193, "cohesive energy": 5.19}, "minus_measured": {"formation energy": -0.11, "cohesive energy": 0.16}, "volume_above_measured_percent": 0.3, "magnetic_order": "antiferromagnetic", "vCPU_hours": 0.7, "longest_run": "Our DFT code, r²SCAN single point (12 atoms, 160 k-points, spin-polarised, light settings): 2.2 min on 4 vCPUs (Intel Xeon)"}, {"method": "r²SCAN", "program": "VASP 6.6.1", "values": {"formation energy": -1.205, "cohesive energy": 5.17}, "minus_measured": {"formation energy": -0.122, "cohesive energy": 0.14}, "volume_above_measured_percent": 0.4, "magnetic_order": "antiferromagnetic"}, {"method": "r²SCAN", "program": "ABINIT 10.8.3", "notes": ["With this program's PAW files, the formation energies of some oxides, nitrides and fluorides lay 0.04 to 0.07 eV per atom from another program's in tests."], "values": {"formation energy": -1.205}, "minus_measured": {"formation energy": -0.122}, "volume_above_measured_percent": 0.3, "magnetic_order": "antiferromagnetic"}, {"method": "r²SCAN+D3", "program": "our DFT code", "values": {"formation energy": -1.198}, "minus_measured": {"formation energy": -0.115}, "volume_above_measured_percent": -0.3, "magnetic_order": "antiferromagnetic", "vCPU_hours": 0.63, "longest_run": "Our DFT code, r²SCAN+D3 single point (12 atoms, 160 k-points, spin-polarised, light settings): 58 s on 4 vCPUs (AMD EPYC)"}, {"method": "r²SCAN+D4", "program": "our DFT code", "values": {"formation energy": -1.231}, "minus_measured": {"formation energy": -0.148}, "volume_above_measured_percent": -0.2, "magnetic_order": "antiferromagnetic", "vCPU_hours": 0.67, "longest_run": "Our DFT code, r²SCAN+D4 single point (6 atoms, 1,408 k-points, spin-polarised): 87 s on 4 vCPUs (Intel Xeon)"}, {"method": "r²SCAN+rVV10", "program": "our DFT code", "values": {"formation energy": -1.236, "cohesive energy": 5.37}, "minus_measured": {"formation energy": -0.153, "cohesive energy": 0.34}, "volume_above_measured_percent": -0.4, "magnetic_order": "antiferromagnetic", "vCPU_hours": 0.88, "longest_run": "Our DFT code, r²SCAN+rVV10 single point (12 atoms, 160 k-points, spin-polarised, light settings): 2.2 min on 4 vCPUs (Intel Xeon)"}, {"method": "SCAN", "program": "VASP 6.6.1", "values": {"formation energy": -1.244}, "minus_measured": {"formation energy": -0.161}, "volume_above_measured_percent": 0.1, "magnetic_order": "antiferromagnetic"}], "hybrid functionals": [{"method": "B3LYP", "program": "our DFT code", "values": {"formation energy": -1.229}, "minus_measured": {"formation energy": -0.146}, "volume_above_measured_percent": 3.1, "magnetic_order": "antiferromagnetic", "vCPU_hours": 19, "longest_run": "Our DFT code, B3LYP single point (6 atoms, 250 k-points, spin-polarised): 18 min on 16 vCPUs (AMD EPYC)"}, {"method": "HSE06", "program": "our DFT code", "values": {"formation energy": -1.087}, "minus_measured": {"formation energy": -0.004}, "volume_above_measured_percent": -0.1, "magnetic_order": "antiferromagnetic", "vCPU_hours": 15, "longest_run": "Our DFT code, HSE06 single point with band energies (6 atoms, 250 k-points, bands at 9 k-points, spin-polarised): 11 min on 16 vCPUs (AMD EPYC)"}, {"method": "HSE06", "program": "VASP 6.6.1", "values": {"formation energy": -1.089}, "minus_measured": {"formation energy": -0.006}, "volume_above_measured_percent": -0.1, "magnetic_order": "antiferromagnetic"}, {"method": "HSE06+D3", "program": "our DFT code", "values": {"formation energy": -1.05}, "minus_measured": {"formation energy": 0.033}, "volume_above_measured_percent": -1.5, "magnetic_order": "antiferromagnetic", "vCPU_hours": 12, "longest_run": "Our DFT code, HSE06 single point with band energies (6 atoms, 250 k-points, bands at 8 k-points, spin-polarised): 4.7 min on 16 vCPUs (Intel Xeon)"}, {"method": "HSEsol", "program": "our DFT code", "values": {"formation energy": -1.148}, "minus_measured": {"formation energy": -0.065}, "volume_above_measured_percent": -2.3, "magnetic_order": "antiferromagnetic", "vCPU_hours": 16, "longest_run": "Our DFT code, HSEsol single point with band energies (6 atoms, 250 k-points, bands at 8 k-points, spin-polarised): 8.9 min on 16 vCPUs (Intel Xeon)"}, {"method": "PBE0", "program": "our DFT code", "values": {"formation energy": -1.115}, "minus_measured": {"formation energy": -0.032}, "volume_above_measured_percent": -0.1, "magnetic_order": "antiferromagnetic", "vCPU_hours": 12, "longest_run": "Our DFT code, PBE0 single point (6 atoms, 250 k-points, spin-polarised): 5.6 min on 16 vCPUs (Intel Xeon)"}, {"method": "r²SCAN0", "program": "our DFT code", "values": {"formation energy": -1.301}, "minus_measured": {"formation energy": -0.218}, "volume_above_measured_percent": -0.9, "magnetic_order": "antiferromagnetic", "vCPU_hours": 10, "longest_run": "Our DFT code, r²SCAN0 single point (6 atoms, 250 k-points, spin-polarised): 6.2 min on 16 vCPUs (Intel Xeon)"}, {"method": "r²SCANh", "program": "our DFT code", "values": {"formation energy": -1.212}, "minus_measured": {"formation energy": -0.129}, "volume_above_measured_percent": 0.3, "magnetic_order": "antiferromagnetic", "vCPU_hours": 9.9, "longest_run": "Our DFT code, r²SCANh relaxation (6 atoms, 250 k-points, spin-polarised, 3 steps): 5.1 min on 16 vCPUs (Intel Xeon)"}], "the RPA": [{"method": "RPA", "program": "VASP 6.6.1", "structure_from": "r²SCAN", "magnetic_order_of_its_ground_state": "antiferromagnetic", "uncertainty_of_the_calculation": {"formation energy": 0.04, "cohesive energy": 0.1}, "notes": ["In our tests on six magnetic compounds with O, S or F and no f element, VASP's RPA missed the measured formation enthalpies by 0.05 eV per atom on average (r²SCAN by 0.08), and bound NiO 0.12 too weakly.", "The RPA's orbitals, r²SCAN's and not PBEsol's, were chosen here partly because they matched measured energies and volumes slightly better, in tests that may have included this crystal."], "values": {"formation energy": -1.01, "cohesive energy": 4.84}, "minus_measured": {"formation energy": 0.07, "cohesive energy": -0.19}}]}, "without_a_value": [{"methods": ["AM05 in VASP"], "why": "It ran, and gave no value of this that we count. Its report says: Elemental O couldn't be calculated in AM05, so there is no formation energy."}, {"methods": ["r²SCAN-L in VASP"], "why": "Our set-up doesn't run it."}, {"methods": ["OFR2 in VASP"], "why": "Our set-up doesn't run it."}, {"methods": ["AFQMC on cohesion, on r²SCAN in our DFT code"], "why": "Our set-up doesn't run it: As it's set up here, AFQMC walks closed shells at one k-point, so it takes only an insulator without moments, and this crystal isn't one."}, {"methods": ["diffusion Monte Carlo on cohesion, on r²SCAN in our DFT code"], "why": "Our set-up doesn't run it: As it's set up here, diffusion Monte Carlo takes only an insulator without moments, and this crystal isn't one."}]}